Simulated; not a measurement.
{"formula": "Ce7Ni3", "space_group": "P6_3mc", "property": "cell", "units": {"volume": "Å³ per atom", "a": "Å", "c": "Å"}, "notes": ["The measured volume is a single paper's, mostly at room temperature, and other papers' can differ from it by 1 or 2%.", "A calculated cell leaves out zero-point and thermal expansion, unless its method names them.", "The starting structure is a measured one from the Crystallography Open Database, with 20 atoms in the primitive cell.", "Each ground state has the lowest of a few collinear magnetic orders, which needn't be the real crystal's.", "A method without structure_from relaxed the crystal itself. Its time sums all of its runs on this crystal, with any search of magnetic orders. A method with structure_from starts from that ground state, whose runs its time leaves out, and so does one with relaxed_again_from, which then relaxes the crystal by its own method. Runs on elements and free atoms, which many crystals share, are mostly left out too. Machines differ, so like runs' times can differ severalfold. K-points are counted before symmetry."], "caution": "Some of these results are doubtful; see the notes after them.", "measured": [{"quantity": "volume", "value": 26.97, "conditions": "at an unlisted temperature", "source": "Roof et al., Acta Crystallographica 14, 1084, 1961; COD 2310310"}, {"quantity": "a", "value": 9.92, "conditions": "at an unlisted temperature", "source": "Roof et al., Acta Crystallographica 14, 1084, 1961; COD 2310310"}, {"quantity": "c", "value": 6.33, "conditions": "at an unlisted temperature", "source": "Roof et al., Acta Crystallographica 14, 1084, 1961; COD 2310310"}], "calculated": {"the local density approximation": [{"method": "LDA", "program": "our DFT code", "caution": "Some of these results are doubtful; see the notes after them.", "values": {"volume": 21.1, "a": 9.149, "c": 5.821}, "minus_measured": {"volume": -5.87, "a": -0.771, "c": -0.509}, "volume_above_measured_percent": -21.8, "magnetic_order": "none", "vCPU_hours": 11, "longest_run": "Our DFT code, LDA single point (20 atoms, 36 k-points, spin-polarised): 8.3 min on 4 vCPUs (Intel Xeon)"}], "GGAs": [{"method": "AM05", "program": "VASP 6.6.1", "values": {"volume": 22.0, "a": 9.305, "c": 5.869}, "minus_measured": {"volume": -4.97, "a": -0.615, "c": -0.461}, "volume_above_measured_percent": -18.4, "magnetic_order": "none"}, {"method": "BLYP", "program": "our DFT code", "values": {"volume": 26.35, "a": 9.905, "c": 6.201}, "minus_measured": {"volume": -0.62, "a": -0.015, "c": -0.129}, "volume_above_measured_percent": -2.3, "magnetic_order": "ferromagnetic, undecided", "vCPU_hours": 482, "longest_run": "Our DFT code, BLYP single point (20 atoms, 96 k-points, spin-polarised, light settings): 31 min on 32 vCPUs (Intel Xeon)"}, {"method": "PBE", "program": "our DFT code", "values": {"volume": 23.7, "a": 9.561, "c": 5.988}, "minus_measured": {"volume": -3.27, "a": -0.359, "c": -0.342}, "volume_above_measured_percent": -12.1, "magnetic_order": "none", "vCPU_hours": 27, "longest_run": "Our DFT code, PBE single point (20 atoms, 96 k-points, spin-polarised, light settings): 15 min on 32 vCPUs (Intel Xeon)"}, {"method": "PBEsol", "program": "our DFT code", "caution": "Some of these results are doubtful; see the notes after them.", "values": {"volume": 21.93, "a": 9.294, "c": 5.862}, "minus_measured": {"volume": -5.04, "a": -0.626, "c": -0.468}, "volume_above_measured_percent": -18.7, "magnetic_order": "none", "vCPU_hours": 13, "longest_run": "Our DFT code, PBEsol single point (20 atoms, 96 k-points, spin-polarised, light settings): 8.4 min on 4 vCPUs (AMD EPYC)"}, {"method": "revPBE", "program": "our DFT code", "values": {"volume": 24.42, "a": 9.657, "c": 6.046}, "minus_measured": {"volume": -2.55, "a": -0.263, "c": -0.284}, "volume_above_measured_percent": -9.5, "magnetic_order": "ferromagnetic, undecided", "vCPU_hours": 244, "longest_run": "Our DFT code, revPBE single point, with its SCF unconverged (20 atoms, 200 k-points, spin-polarised): 37 min on 16 vCPUs (Intel Xeon)"}, {"method": "RPBE", "program": "our DFT code", "values": {"volume": 24.98, "a": 9.731, "c": 6.092}, "minus_measured": {"volume": -1.99, "a": -0.189, "c": -0.238}, "volume_above_measured_percent": -7.4, "magnetic_order": "ferromagnetic, undecided", "vCPU_hours": 402, "longest_run": "Our DFT code, RPBE single point (20 atoms, 96 k-points, spin-polarised, light settings): 57 min on 32 vCPUs (Intel Xeon)"}], "GGAs with dispersion forces": [{"method": "PBE+D3", "program": "our DFT code", "caution": "Some of these results are doubtful; see the notes after them.", "values": {"volume": 22.25, "a": 9.343, "c": 5.888}, "minus_measured": {"volume": -4.72, "a": -0.577, "c": -0.442}, "volume_above_measured_percent": -17.5, "magnetic_order": "none", "vCPU_hours": 13, "longest_run": "Our DFT code, PBE+D3 single point (20 atoms, 96 k-points, spin-polarised, light settings): 12 min on 4 vCPUs (AMD EPYC)"}, {"method": "rev-vdW-DF2", "program": "VASP 6.6.1", "values": {"volume": 22.87, "a": 9.437, "c": 5.93}, "minus_measured": {"volume": -4.1, "a": -0.483, "c": -0.4}, "volume_above_measured_percent": -15.2, "magnetic_order": "none, undecided"}, {"method": "revPBE+D3", "program": "our DFT code", "caution": "Some of these results are doubtful; see the notes after them.", "values": {"volume": 21.78, "a": 9.258, "c": 5.87}, "minus_measured": {"volume": -5.19, "a": -0.662, "c": -0.46}, "volume_above_measured_percent": -19.2, "magnetic_order": "none", "vCPU_hours": 17, "longest_run": "Our DFT code, revPBE+D3 single point (20 atoms, 96 k-points, spin-polarised, light settings): 13 min on 16 vCPUs (Intel Xeon)"}, {"method": "rVV10", "program": "VASP 6.6.1", "values": {"volume": 24.69, "a": 9.692, "c": 6.07}, "minus_measured": {"volume": -2.28, "a": -0.228, "c": -0.26}, "volume_above_measured_percent": -8.5, "magnetic_order": "ferromagnetic, undecided"}, {"method": "vdW-DF-cx", "program": "VASP 6.6.1", "caution": "Some of these results are doubtful; see the notes after them.", "values": {"volume": 22.21, "a": 9.339, "c": 5.882}, "minus_measured": {"volume": -4.76, "a": -0.581, "c": -0.448}, "volume_above_measured_percent": -17.6, "magnetic_order": "none"}, {"method": "vdW-DF3-opt2", "program": "VASP 6.6.1", "values": {"volume": 22.75, "a": 9.423, "c": 5.919}, "minus_measured": {"volume": -4.22, "a": -0.497, "c": -0.411}, "volume_above_measured_percent": -15.6, "magnetic_order": "none, undecided"}], "meta-GGAs": [{"method": "r²SCAN", "program": "our DFT code", "values": {"volume": 24.66, "a": 9.637, "c": 6.132}, "minus_measured": {"volume": -2.31, "a": -0.283, "c": -0.198}, "volume_above_measured_percent": -8.6, "magnetic_order": "antiferromagnetic, undecided", "vCPU_hours": 904, "longest_run": "Our DFT code, r²SCAN relaxation (20 atoms, 175 k-points, spin-polarised, 11 steps): 2.0 h on 32 vCPUs (AMD EPYC)"}, {"method": "r²SCAN+D3", "program": "our DFT code", "caution": "Some of these results are doubtful; see the notes after them.", "values": {"volume": 22.45, "a": 9.354, "c": 5.925}, "minus_measured": {"volume": -4.52, "a": -0.566, "c": -0.405}, "volume_above_measured_percent": -16.8, "magnetic_order": "antiferromagnetic, undecided", "vCPU_hours": 151, "longest_run": "Our DFT code, r²SCAN+D3 single point with band energies (40 atoms, 135 k-points, bands at 66 k-points, spin-polarised): 70 min on 16 vCPUs (Intel Xeon)"}, {"method": "r²SCAN+D4", "program": "our DFT code", "values": {"volume": 24.32, "a": 9.608, "c": 6.085}, "minus_measured": {"volume": -2.65, "a": -0.312, "c": -0.245}, "volume_above_measured_percent": -9.8, "magnetic_order": "antiferromagnetic, undecided", "vCPU_hours": 1079, "longest_run": "Our DFT code, r²SCAN+D4 relaxation (20 atoms, 112 k-points, spin-polarised, 11 steps): 2.5 h on 16 vCPUs (Intel Xeon)"}, {"method": "r²SCAN+rVV10", "program": "our DFT code", "caution": "Some of these results are doubtful; see the notes after them.", "values": {"volume": 22.53, "a": 9.372, "c": 5.924}, "minus_measured": {"volume": -4.44, "a": -0.548, "c": -0.406}, "volume_above_measured_percent": -16.5, "magnetic_order": "antiferromagnetic, undecided", "vCPU_hours": 127, "longest_run": "Our DFT code, r²SCAN+rVV10 relaxation (20 atoms, 45 k-points, spin-polarised, 7 steps): 63 min on 16 vCPUs (Intel Xeon)"}], "hybrid functionals": [{"method": "HSE06", "program": "our DFT code", "values": {"volume": 27.73, "a": 9.942, "c": 6.479}, "minus_measured": {"volume": 0.76, "a": 0.022, "c": 0.149}, "volume_above_measured_percent": 2.8, "magnetic_order": "ferromagnetic", "vCPU_hours": 1647, "longest_run": "Our DFT code, HSE06 relaxation (20 atoms, 36 k-points, spin-polarised, 8 steps): 7.6 h on 32 vCPUs (Intel Xeon)"}, {"method": "HSEsol", "program": "Our DFT code and perhaps", "values": {"volume": 26.35, "a": 9.772, "c": 6.372}, "minus_measured": {"volume": -0.62, "a": -0.148, "c": 0.042}, "volume_above_measured_percent": -2.3, "magnetic_order": "ferromagnetic", "vCPU_hours": 1667, "longest_run": "Our DFT code, HSEsol relaxation, unfinished (20 atoms, 36 k-points, spin-polarised): 10 h on 32 vCPUs (Intel Xeon)"}]}, "without_a_value": [{"methods": ["BEEF-vdW in VASP", "vdW-DF2 in VASP", "optB86b-vdW in VASP", "HSE06+D3 in our DFT code", "PBE0 in our DFT code", "B3LYP in our DFT code", "r²SCANh in our DFT code", "r²SCAN0 in our DFT code"], "why": "It gave no result. The electrons did not reach self-consistency."}, {"methods": ["optB88-vdW in VASP"], "why": "It gave no result. The electrons settled in another state when the bands were calculated."}, {"methods": ["LAK in VASP", "r²SCAN in VASP", "revTPSS in VASP", "MS2 in VASP", "OFR2 in VASP"], "why": "It gave no result. It was stopped before it finished."}, {"methods": ["PBE+U in our DFT code"], "why": "Our set-up doesn't run it: PBE+U's Hubbard U and elements' energies were fitted to oxides, and don't hold in an alloy."}, {"methods": ["SCAN in VASP"], "why": "Our set-up doesn't run it."}, {"methods": ["AFQMC on the volume, on r²SCAN in our DFT code"], "why": "Our set-up doesn't run it: As it's set up here, AFQMC walks closed shells at one k-point, so it takes only an insulator without moments, and this crystal isn't one."}], "notes_on_the_results": {"notes_on_several_methods": [{"methods": ["LDA", "PBEsol", "PBE+D3", "revPBE+D3", "vdW-DF-cx", "r²SCAN+D3", "r²SCAN+rVV10"], "note": "Its relaxation moved far from the starting structure, so its bonding may differ from the real crystal's."}]}}